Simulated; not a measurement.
{"formula": "FeTe2O5Br", "space_group": "P2_1/c", "property": "magnetic order and moments", "units": {}, "notes": ["A real order can be non-collinear, or repeat over a longer distance than any of the few arrangements that are calculated.", "A calculated order is given here only by its sort, so an antiferromagnetic one may have another pattern than the measured one.", "The measured volume is a single paper's, mostly at room temperature, and other papers' can differ from it by 1 or 2%.", "The starting structure is a measured one from the Crystallography Open Database, with 72 atoms in the primitive cell.", "The ground states with a U are in r²SCAN+U+rVV10 (U = 2.5 eV on Fe) and PBE+U (U = 3.5 eV on Fe).", "Each ground state has the lowest of a few collinear magnetic orders, which needn't be the real crystal's.", "A method without structure_from relaxed the crystal itself. Its time sums all of its runs on this crystal, with any search of magnetic orders. A method with structure_from starts from that ground state, whose runs its time leaves out, and so does one with relaxed_again_from, which then relaxes the crystal by its own method. Runs on elements and free atoms, which many crystals share, are mostly left out too. Machines differ, so like runs' times can differ severalfold. K-points are counted before symmetry."], "caution": "Some of these results are doubtful; see the notes after them.", "measured": [{"quantity": "magnetic order", "value": "antiferromagnetic", "conditions": "amplitude-modulated and incommensurate along the 6.6 Å axis, at low temperature", "source": "quoted by Miller et al., arXiv:1301.5881, 2013"}], "calculated": {"the local density approximation": [{"method": "LDA, among collinear orders", "program": "our DFT code", "caution": "Some of these results are doubtful; see the notes after them.", "values": {"magnetic order": "ferrimagnetic"}, "volume_above_measured_percent": -8.7, "vCPU_hours": 39, "longest_run": "Our DFT code, LDA relaxation (144 atoms, 12 k-points, spin-polarised, 23 steps): 23 min on 16 vCPUs (AMD EPYC)", "notes_on_the_results": {"notes": ["The order that is lowest in the list has no final run to set against this one, so the pattern of the opposed spins is in doubt."]}}], "GGAs": [{"method": "AM05, among collinear orders", "program": "VASP 6.6.1", "qualified_as": {"magnetic order": "undecided"}, "values": {"magnetic order": "ferrimagnetic"}, "volume_above_measured_percent": 1.7}, {"method": "BLYP, among collinear orders", "program": "our DFT code", "caution": "Some of these results are doubtful; see the notes after them.", "values": {"magnetic order": "antiferromagnetic"}, "volume_above_measured_percent": 86.4, "vCPU_hours": 51, "longest_run": "Our DFT code, BLYP relaxation, unconverged (72 atoms, 24 k-points, spin-polarised, 31 steps): 31 min on 16 vCPUs (Intel Xeon)", "notes_on_the_results": {"notes": ["Its layers, chains or molecules are all but unbound in this functional, so its volume probably depends on where the relaxation stopped."]}}, {"method": "PBE, among collinear orders", "program": "our DFT code", "values": {"magnetic order": "antiferromagnetic"}, "volume_above_measured_percent": 6.6, "vCPU_hours": 35, "longest_run": "Our DFT code, PBE single point with band energies (144 atoms, 24 k-points, bands at 42 k-points, spin-polarised): 34 min on 16 vCPUs (Intel Xeon)"}, {"method": "PBEsol, among collinear orders", "program": "our DFT code", "values": {"magnetic order": "antiferromagnetic"}, "volume_above_measured_percent": -1.8, "vCPU_hours": 30, "longest_run": "Our DFT code, PBEsol single point with band energies (144 atoms, 24 k-points, bands at 11 k-points, spin-polarised): 15 min on 16 vCPUs (AMD EPYC)"}, {"method": "revPBE, among collinear orders", "program": "our DFT code", "caution": "Some of these results are doubtful; see the notes after them.", "values": {"magnetic order": "antiferromagnetic"}, "volume_above_measured_percent": 44.4, "vCPU_hours": 37, "longest_run": "Our DFT code, revPBE single point with band energies (144 atoms, 16 k-points, bands at 32 k-points, spin-polarised): 20 min on 16 vCPUs (Intel Xeon)", "notes_on_the_results": {"notes": ["Its layers, chains or molecules are all but unbound in this functional, so its volume probably depends on where the relaxation stopped."]}}, {"method": "RPBE, among collinear orders", "program": "our DFT code", "caution": "Some of these results are doubtful; see the notes after them.", "values": {"magnetic order": "antiferromagnetic"}, "volume_above_measured_percent": 60.2, "vCPU_hours": 41, "longest_run": "Our DFT code, RPBE relaxation (144 atoms, 15 k-points, spin-polarised, 2 steps): 15 min on 16 vCPUs (Intel Xeon)", "notes_on_the_results": {"notes": ["Its layers, chains or molecules are all but unbound in this functional, so its volume probably depends on where the relaxation stopped."]}}], "GGAs with dispersion forces": [{"method": "PBE+D3, among collinear orders", "program": "our DFT code", "caution": "Some of these results are doubtful; see the notes after them.", "values": {"magnetic order": "antiferromagnetic"}, "volume_above_measured_percent": 0.8, "vCPU_hours": 32, "longest_run": "Our DFT code, PBE+D3 single point with band energies (144 atoms, 24 k-points, bands at 23 k-points, spin-polarised): 22 min on 16 vCPUs (Intel Xeon)", "notes_on_the_results": {"notes": ["D3's coefficients change steeply with this crystal's size, which may have given it a false cell, energy, modulus or magnetic order."]}}, {"method": "revPBE+D3, among collinear orders", "program": "our DFT code", "caution": "Some of these results are doubtful; see the notes after them.", "values": {"magnetic order": "antiferromagnetic"}, "volume_above_measured_percent": 0.2, "vCPU_hours": 30, "longest_run": "Our DFT code, revPBE+D3 relaxation (144 atoms, 6 k-points, spin-polarised, 11 steps): 17 min on 16 vCPUs (Intel Xeon)", "notes_on_the_results": {"notes": ["D3's coefficients change steeply with this crystal's size, which may have given it a false cell, energy, modulus or magnetic order."]}}], "meta-GGAs": [{"method": "LAK, among collinear orders", "program": "VASP 6.6.1", "qualified_as": {"magnetic order": "undecided"}, "values": {"magnetic order": "ferrimagnetic"}, "volume_above_measured_percent": 6.0}, {"method": "revTPSS, among collinear orders", "program": "VASP 6.6.1", "qualified_as": {"magnetic order": "undecided"}, "values": {"magnetic order": "ferrimagnetic"}, "volume_above_measured_percent": 1.0}, {"method": "r²SCAN+D3, among collinear orders", "program": "our DFT code", "values": {"magnetic order": "antiferromagnetic"}, "volume_above_measured_percent": 0.0, "vCPU_hours": 27, "longest_run": "Our DFT code, r²SCAN+D3 single point with band energies (144 atoms, 3×3×3 k-mesh, bands at 24 k-points, spin-polarised): 15 min on 16 vCPUs (AMD EPYC)"}, {"method": "r²SCAN+D4, among collinear orders", "program": "our DFT code", "values": {"magnetic order": "antiferromagnetic"}, "volume_above_measured_percent": 0.2, "vCPU_hours": 28, "longest_run": "Our DFT code, r²SCAN+D4 single point with band energies (144 atoms, 3×3×3 k-mesh, bands at 21 k-points, spin-polarised): 15 min on 16 vCPUs (Intel Xeon)"}, {"method": "r²SCAN+rVV10, among collinear orders", "program": "our DFT code", "values": {"magnetic order": "antiferromagnetic"}, "volume_above_measured_percent": -0.7, "vCPU_hours": 27, "longest_run": "Our DFT code, r²SCAN+rVV10 single point with band energies (144 atoms, 3×3×3 k-mesh, bands at 27 k-points, spin-polarised): 16 min on 16 vCPUs (AMD EPYC)"}, {"method": "r²SCAN, among collinear orders", "program": "our DFT code", "values": {"magnetic order": "antiferromagnetic"}, "volume_above_measured_percent": 2.4, "vCPU_hours": 29, "longest_run": "Our DFT code, r²SCAN single point with band energies (144 atoms, 3×3×3 k-mesh, bands at 24 k-points, spin-polarised): 14 min on 16 vCPUs (Intel Xeon)"}], "functionals with a Hubbard U": [{"method": "PBE+U, among collinear orders", "program": "our DFT code", "values": {"magnetic order": "antiferromagnetic"}, "volume_above_measured_percent": 6.5, "vCPU_hours": 31, "longest_run": "Our DFT code, PBE+U single point with band energies (144 atoms, 24 k-points, bands at 66 k-points, spin-polarised): 32 min on 16 vCPUs (Intel Xeon)"}, {"method": "r²SCAN+U+rVV10, among collinear orders", "program": "our DFT code", "values": {"magnetic order": "antiferromagnetic"}, "volume_above_measured_percent": -0.6, "vCPU_hours": 39, "longest_run": "Our DFT code, r²SCAN+U+rVV10 single point with band energies (144 atoms, 24 k-points, bands at 22 k-points, spin-polarised): 23 min on 16 vCPUs (Intel Xeon)"}], "hybrid functionals": [{"method": "B3LYP, among a few collinear orders from r²SCAN's search", "program": "our DFT code", "qualified_as": {"magnetic order": "undecided"}, "values": {"magnetic order": "ferrimagnetic"}, "volume_above_measured_percent": 10.5, "vCPU_hours": 35, "longest_run": "Our DFT code, B3LYP single point (72 atoms, 2 k-points, spin-polarised): 12 min on 32 vCPUs (AMD EPYC)"}, {"method": "HSE06+D3, among a few collinear orders from r²SCAN's search", "program": "our DFT code", "qualified_as": {"magnetic order": "undecided"}, "caution": "Some of these results are doubtful; see the notes after them.", "values": {"magnetic order": "ferrimagnetic"}, "volume_above_measured_percent": -2.4, "vCPU_hours": 38, "longest_run": "Our DFT code, HSE06+D3 single point (72 atoms, 2 k-points, spin-polarised): 15 min on 32 vCPUs (AMD EPYC)", "notes_on_the_results": {"notes": ["D3's coefficients change steeply with this crystal's size, which may have given it a false cell, energy, modulus or magnetic order."]}}, {"method": "HSEsol, among a few collinear orders from r²SCAN's search", "program": "our DFT code", "qualified_as": {"magnetic order": "undecided"}, "values": {"magnetic order": "ferrimagnetic"}, "volume_above_measured_percent": -1.8, "vCPU_hours": 95, "longest_run": "Our DFT code, HSEsol relaxation (72 atoms, 2 k-points, spin-polarised, 8 steps): 37 min on 32 vCPUs (AMD EPYC)"}, {"method": "PBE0, among a few collinear orders from r²SCAN's search", "program": "our DFT code", "qualified_as": {"magnetic order": "undecided"}, "values": {"magnetic order": "ferrimagnetic"}, "volume_above_measured_percent": 3.2, "vCPU_hours": 35, "longest_run": "Our DFT code, PBE0 single point (72 atoms, 2 k-points, spin-polarised): 11 min on 32 vCPUs (AMD EPYC)"}, {"method": "r²SCAN0, among a few collinear orders from r²SCAN's search", "program": "our DFT code", "qualified_as": {"magnetic order": "undecided"}, "values": {"magnetic order": "ferrimagnetic"}, "volume_above_measured_percent": 1.1, "vCPU_hours": 35, "longest_run": "Our DFT code, r²SCAN0 single point (72 atoms, 2 k-points, spin-polarised): 11 min on 32 vCPUs (AMD EPYC)"}, {"method": "r²SCANh, among a few collinear orders from r²SCAN's search", "program": "our DFT code", "qualified_as": {"magnetic order": "undecided"}, "values": {"magnetic order": "ferrimagnetic"}, "volume_above_measured_percent": 2.0, "vCPU_hours": 37, "longest_run": "Our DFT code, r²SCANh single point (72 atoms, 2 k-points, spin-polarised): 17 min on 32 vCPUs (AMD EPYC)"}]}, "without_a_value": [{"methods": ["BEEF-vdW in VASP", "vdW-DF2 in VASP", "rev-vdW-DF2 in VASP", "optB86b-vdW in VASP", "optB88-vdW in VASP", "vdW-DF-cx in VASP", "vdW-DF3-opt2 in VASP", "rVV10 in VASP", "r²SCAN in VASP"], "why": "It gave no result. It was stopped before it finished."}, {"methods": ["SCAN in VASP"], "why": "Our set-up doesn't run it."}, {"methods": ["OFR2 in VASP"], "why": "Our set-up doesn't run it."}], "notes_on_the_results": {"notes_on_several_methods": [{"methods": ["LDA, among collinear orders", "BLYP, among collinear orders", "revPBE, among collinear orders", "RPBE, among collinear orders"], "note": "Its relaxation moved far from the starting structure, so its bonding may differ from the real crystal's."}]}}